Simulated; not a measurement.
{"formula": "YPd3", "space_group": "Pm-3m", "property": "formation and cohesive energy", "units": {"formation energy": "eV per atom", "cohesive energy": "eV per atom"}, "notes": ["A measured enthalpy of formation is usually for about 298 K, and from the elements in their standard states. It includes zero-point motion and the heat that the compound and its elements take up from 0 K, which a calculated formation energy leaves out.", "The measured volume is a single paper's, mostly at room temperature, and other papers' can differ from it by 1 or 2%.", "The starting structure is a measured one from the Crystallography Open Database, with 4 atoms in the primitive cell.", "Each ground state has the lowest of a few collinear magnetic orders, which needn't be the real crystal's.", "A method without structure_from relaxed the crystal itself. Its time sums all of its runs on this crystal, with any search of magnetic orders. A method with structure_from starts from that ground state, whose runs its time leaves out, and so does one with relaxed_again_from, which then relaxes the crystal by its own method. Runs on elements and free atoms, which many crystals share, are mostly left out too. Machines differ, so like runs' times can differ severalfold. K-points are counted before symmetry."], "measured": [{"quantity": "enthalpy of formation", "value": -0.819, "conditions": "give or take 0.067, by direct synthesis calorimetry, taken here to be of the form with space group Pm-3m", "source": "Selhaoui and Kleppa, Journal de Chimie Physique, 1993"}, {"quantity": "cohesive energy", "value": 4.85, "conditions": "as an enthalpy, which we made from the first enthalpy of formation above and the elements' measured enthalpies of atomisation at 298 K", "source": "for the elements, Li, A Compendium of Geochemistry, 2000, Table I-2, mostly from the NBS tables of 1982", "remark": "Vibrations, and the free atoms' spin–orbit coupling, usually put such a value below the cohesive energy that is calculated without them, most of all with light or with heavy elements."}], "calculated": {"learned potentials": [{"method": "MACE-MPA-0 (a learned potential that was trained on PBE), at its own relaxed structure and not DFT's", "program": "UPET 0.3.1; MACE 0.3.16; ASE 3.30", "values": {"formation energy": -0.854}, "minus_measured": {"formation energy": -0.035}, "vCPU_hours": 0.21, "longest_run": "The learned potentials MACE-MPA-0, PET-MAD, PET-OMat and PET-OMATPES, relaxation in each (10 atoms): 28 s on 4 vCPUs (AMD EPYC)", "time_is_shared_with": ["PET-MAD", "PET-OMATPES", "PET-OMat"]}, {"method": "PET-MAD (a learned potential that was trained on r²SCAN), at its own relaxed structure and not DFT's", "program": "UPET 0.3.1; MACE 0.3.16; ASE 3.30", "values": {"formation energy": -0.918}, "minus_measured": {"formation energy": -0.099}, "vCPU_hours": 0.21, "longest_run": "The learned potentials MACE-MPA-0, PET-MAD, PET-OMat and PET-OMATPES, relaxation in each (10 atoms): 28 s on 4 vCPUs (AMD EPYC)", "time_is_shared_with": ["PET-OMATPES", "PET-OMat", "MACE-MPA-0"]}, {"method": "PET-OMat (a learned potential that was trained on PBE), at its own relaxed structure and not DFT's", "program": "UPET 0.3.1; MACE 0.3.16; ASE 3.30", "values": {"formation energy": -0.868}, "minus_measured": {"formation energy": -0.049}, "vCPU_hours": 0.21, "longest_run": "The learned potentials MACE-MPA-0, PET-MAD, PET-OMat and PET-OMATPES, relaxation in each (10 atoms): 28 s on 4 vCPUs (AMD EPYC)", "time_is_shared_with": ["PET-MAD", "PET-OMATPES", "MACE-MPA-0"]}, {"method": "PET-OMATPES (a learned potential that was trained on r²SCAN), at its own relaxed structure and not DFT's", "program": "UPET 0.3.1; MACE 0.3.16; ASE 3.30", "values": {"formation energy": -0.893}, "minus_measured": {"formation energy": -0.074}, "vCPU_hours": 0.21, "longest_run": "The learned potentials MACE-MPA-0, PET-MAD, PET-OMat and PET-OMATPES, relaxation in each (10 atoms): 28 s on 4 vCPUs (AMD EPYC)", "time_is_shared_with": ["PET-MAD", "PET-OMat", "MACE-MPA-0"]}], "the local density approximation": [{"method": "LDA", "program": "our DFT code", "notes": ["Its PAW files were made for PBE, and in tests two programs' LDA formation energies typically differed by 0.01 eV per atom, and by 0.02 in oxides."], "values": {"formation energy": -0.892}, "minus_measured": {"formation energy": -0.073}, "volume_above_measured_percent": -3.8, "magnetic_order": "none", "vCPU_hours": 0.04, "longest_run": "Our DFT code, LDA relaxation (4 atoms, 3,456 k-points, 5 steps): 12 s on 4 vCPUs (AMD EPYC)"}], "GGAs": [{"method": "BLYP", "program": "our DFT code", "notes": ["Its formation energy is from hcp Y (space group P6_3/mmc) and fcc Pd (space group Fm-3m, ferromagnetic in BLYP, unlike the real metal)."], "values": {"formation energy": -0.923}, "minus_measured": {"formation energy": -0.104}, "volume_above_measured_percent": 10.6, "magnetic_order": "none", "vCPU_hours": 0.036, "longest_run": "Our DFT code, BLYP relaxation (4 atoms, 2,916 k-points, 4 steps): 7 s on 4 vCPUs (AMD EPYC)"}, {"method": "PBE", "program": "VASP 6.6.1", "notes": ["Its formation energy is from hcp Y (space group P6_3/mmc) and fcc Pd (space group Fm-3m, ferromagnetic in PBE, unlike the real metal)."], "values": {"formation energy": -0.863}, "minus_measured": {"formation energy": -0.044}, "volume_above_measured_percent": 4.5, "magnetic_order": "none"}, {"method": "PBE", "program": "our DFT code", "values": {"formation energy": -0.863}, "minus_measured": {"formation energy": -0.044}, "volume_above_measured_percent": 4.5, "magnetic_order": "none", "vCPU_hours": 0.04, "longest_run": "Our DFT code, PBE relaxation (4 atoms, 3,456 k-points, 5 steps): 9 s on 4 vCPUs (AMD EPYC)"}, {"method": "PBEsol", "program": "our DFT code", "values": {"formation energy": -0.865}, "minus_measured": {"formation energy": -0.046}, "volume_above_measured_percent": -0.8, "magnetic_order": "none", "vCPU_hours": 0.039, "longest_run": "Our DFT code, PBEsol relaxation (4 atoms, 3,456 k-points, 5 steps): 10 s on 4 vCPUs (AMD EPYC)"}, {"method": "PBEsol", "program": "VASP 6.6.1", "values": {"formation energy": -0.868}, "minus_measured": {"formation energy": -0.049}, "volume_above_measured_percent": -0.8, "magnetic_order": "none", "notes_on_the_results": {"notes": ["Its formation energy is from hcp Y (space group P6_3/mmc) and fcc Pd (space group Fm-3m, ferromagnetic in PBEsol, unlike the real metal)."]}}, {"method": "revPBE", "program": "our DFT code", "values": {"formation energy": -0.851}, "minus_measured": {"formation energy": -0.032}, "volume_above_measured_percent": 6.8, "magnetic_order": "none", "vCPU_hours": 0.038, "longest_run": "Our DFT code, revPBE relaxation (4 atoms, 2,916 k-points, 4 steps): 8 s on 4 vCPUs (AMD EPYC)", "notes_on_the_results": {"notes": ["Its formation energy is from hcp Y (space group P6_3/mmc) and fcc Pd (space group Fm-3m, ferromagnetic in revPBE, unlike the real metal)."]}}, {"method": "RPBE", "program": "our DFT code", "notes": ["Its formation energy is from hcp Y (space group P6_3/mmc) and fcc Pd (space group Fm-3m, ferromagnetic in RPBE, unlike the real metal)."], "values": {"formation energy": -0.847}, "minus_measured": {"formation energy": -0.028}, "volume_above_measured_percent": 7.7, "magnetic_order": "none", "vCPU_hours": 0.038, "longest_run": "Our DFT code, RPBE relaxation (4 atoms, 2,916 k-points, 4 steps): 8 s on 4 vCPUs (AMD EPYC)"}], "GGAs with dispersion forces": [{"method": "BEEF-vdW", "program": "VASP 6.6.1", "notes": ["Its formation energy is from hcp Y (space group P6_3/mmc) and fcc Pd (space group Fm-3m, ferromagnetic in BEEF-vdW, unlike the real metal)."], "values": {"formation energy": -0.881}, "minus_measured": {"formation energy": -0.062}, "volume_above_measured_percent": 7.1, "magnetic_order": "none"}, {"method": "optB86b-vdW", "program": "VASP 6.6.1", "values": {"formation energy": -0.892}, "minus_measured": {"formation energy": -0.073}, "volume_above_measured_percent": 1.6, "magnetic_order": "none", "notes_on_the_results": {"notes": ["Its formation energy is from hcp Y (space group P6_3/mmc) and fcc Pd (space group Fm-3m, ferromagnetic in optB86b-vdW, unlike the real metal)."]}}, {"method": "PBE+D3", "program": "our DFT code", "values": {"formation energy": -0.876}, "minus_measured": {"formation energy": -0.057}, "volume_above_measured_percent": 0.1, "magnetic_order": "none", "vCPU_hours": 0.039, "longest_run": "Our DFT code, PBE+D3 relaxation (4 atoms, 3,456 k-points, 5 steps): 9 s on 4 vCPUs (AMD EPYC)"}, {"method": "rev-vdW-DF2", "program": "VASP 6.6.1", "values": {"formation energy": -0.894}, "minus_measured": {"formation energy": -0.075}, "volume_above_measured_percent": 2.0, "magnetic_order": "none", "notes_on_the_results": {"notes": ["Its formation energy is from hcp Y (space group P6_3/mmc) and fcc Pd (space group Fm-3m, ferromagnetic in rev-vdW-DF2, unlike the real metal)."]}}, {"method": "revPBE+D3", "program": "our DFT code", "values": {"formation energy": -0.869}, "minus_measured": {"formation energy": -0.05}, "volume_above_measured_percent": -1.7, "magnetic_order": "none", "vCPU_hours": 0.041, "longest_run": "Our DFT code, revPBE+D3 relaxation (4 atoms, 3,456 k-points, 5 steps): 10 s on 4 vCPUs (AMD EPYC)"}, {"method": "rVV10", "program": "VASP 6.6.1", "values": {"formation energy": -0.868}, "minus_measured": {"formation energy": -0.049}, "volume_above_measured_percent": 6.8, "magnetic_order": "none", "notes_on_the_results": {"notes": ["Its formation energy is from hcp Y (space group P6_3/mmc) and fcc Pd (space group Fm-3m, ferromagnetic in rVV10, unlike the real metal)."]}}, {"method": "vdW-DF2", "program": "VASP 6.6.1", "values": {"formation energy": -0.92}, "minus_measured": {"formation energy": -0.101}, "volume_above_measured_percent": 14.4, "magnetic_order": "none", "notes_on_the_results": {"notes": ["Its formation energy is from hcp Y (space group P6_3/mmc) and fcc Pd (space group Fm-3m, ferromagnetic in vdW-DF2, unlike the real metal)."]}}, {"method": "vdW-DF3-opt2", "program": "VASP 6.6.1", "values": {"formation energy": -0.897}, "minus_measured": {"formation energy": -0.078}, "volume_above_measured_percent": 1.6, "magnetic_order": "none", "notes_on_the_results": {"notes": ["Its formation energy is from hcp Y (space group P6_3/mmc) and fcc Pd (space group Fm-3m, ferromagnetic in vdW-DF3-opt2, unlike the real metal)."]}}, {"method": "BEEF-vdW, with its ensemble's spread", "program": "VASP 6.6.1", "relaxed_again_from": "r²SCAN", "uncertainty_of_the_calculation": {"formation energy": 0.09}, "values": {"formation energy": -0.881}, "minus_measured": {"formation energy": -0.062}}], "meta-GGAs": [{"method": "LAK", "program": "VASP 6.6.1", "notes": ["Its formation energy is from hcp Y (space group P6_3/mmc, ferromagnetic in LAK, unlike the real metal) and fcc Pd (space group Fm-3m, ferromagnetic in LAK, unlike the real metal)."], "values": {"formation energy": -0.791}, "minus_measured": {"formation energy": 0.028}, "volume_above_measured_percent": 9.7, "magnetic_order": "none"}, {"method": "MS2", "program": "VASP 6.6.1", "values": {"formation energy": -0.82}, "minus_measured": {"formation energy": -0.001}, "volume_above_measured_percent": 0.5, "magnetic_order": "none", "notes_on_the_results": {"notes": ["Its formation energy is from hcp Y (space group P6_3/mmc, ferromagnetic in MS2, unlike the real metal) and fcc Pd (space group Fm-3m, ferromagnetic in MS2, unlike the real metal)."]}}, {"method": "revTPSS", "program": "VASP 6.6.1", "notes": ["In our tests this functional took one or more elements, which it isn't run on, to energies that seem too low by over 0.1 eV per atom. A compound could do the same."], "values": {"formation energy": -0.834}, "minus_measured": {"formation energy": -0.015}, "volume_above_measured_percent": -0.2, "magnetic_order": "none", "notes_on_the_results": {"notes": ["Its formation energy is from hcp Y (space group P6_3/mmc) and fcc Pd (space group Fm-3m, ferromagnetic in revTPSS, unlike the real metal)."]}}, {"method": "r²SCAN", "program": "our DFT code", "values": {"formation energy": -0.883, "cohesive energy": 4.99}, "minus_measured": {"formation energy": -0.064, "cohesive energy": 0.14}, "volume_above_measured_percent": 2.0, "magnetic_order": "none", "vCPU_hours": 0.047, "longest_run": "Our DFT code, r²SCAN relaxation (4 atoms, 3,456 k-points, 5 steps): 13 s on 4 vCPUs (AMD EPYC)", "notes_on_the_results": {"notes": ["Its formation energy is from hcp Y (space group P6_3/mmc, ferromagnetic in r²SCAN, unlike the real metal; the moments lower it by about 40 meV per atom) and fcc Pd (space group Fm-3m, ferromagnetic in r²SCAN, unlike the real metal; the moments lower it by about 10 meV per atom)."]}}, {"method": "r²SCAN", "program": "VASP 6.6.1", "values": {"formation energy": -0.881, "cohesive energy": 4.98}, "minus_measured": {"formation energy": -0.062, "cohesive energy": 0.13}, "volume_above_measured_percent": 2.2, "magnetic_order": "none", "notes_on_the_results": {"notes": ["Its formation energy is from hcp Y (space group P6_3/mmc, ferromagnetic in r²SCAN, unlike the real metal; the moments lower it by about 40 meV per atom) and fcc Pd (space group Fm-3m, ferromagnetic in r²SCAN, unlike the real metal; the moments lower it by about 10 meV per atom)."]}}, {"method": "r²SCAN", "program": "ABINIT 10.8.3", "values": {"formation energy": -0.888}, "minus_measured": {"formation energy": -0.069}, "volume_above_measured_percent": 2.6, "magnetic_order": "none", "notes_on_the_results": {"notes": ["Its formation energy is from hcp Y (space group P6_3/mmc, ferromagnetic in r²SCAN, unlike the real metal; the moments lower it by about 40 meV per atom) and fcc Pd (space group Fm-3m, ferromagnetic in r²SCAN, unlike the real metal; the moments lower it by about 10 meV per atom)."]}}, {"method": "r²SCAN+D3", "program": "our DFT code", "values": {"formation energy": -0.892}, "minus_measured": {"formation energy": -0.073}, "volume_above_measured_percent": 0.1, "magnetic_order": "none", "vCPU_hours": 0.043, "longest_run": "Our DFT code, r²SCAN+D3 relaxation (4 atoms, 3,456 k-points, 4 steps): 9 s on 4 vCPUs (AMD EPYC)", "notes_on_the_results": {"notes": ["Its formation energy is from hcp Y (space group P6_3/mmc, ferromagnetic in r²SCAN+D3, unlike the real metal; the moments lower it by about 40 meV per atom) and fcc Pd (space group Fm-3m, ferromagnetic in r²SCAN+D3, unlike the real metal; the moments lower it by about 10 meV per atom)."]}}, {"method": "r²SCAN+D4", "program": "our DFT code", "values": {"formation energy": -0.885}, "minus_measured": {"formation energy": -0.066}, "volume_above_measured_percent": 1.1, "magnetic_order": "none", "vCPU_hours": 0.042, "longest_run": "Our DFT code, r²SCAN+D4 relaxation (4 atoms, 3,456 k-points, 4 steps): 9 s on 4 vCPUs (AMD EPYC)", "notes_on_the_results": {"notes": ["Its formation energy is from hcp Y (space group P6_3/mmc, ferromagnetic in r²SCAN+D4, unlike the real metal; the moments lower it by about 40 meV per atom) and fcc Pd (space group Fm-3m, ferromagnetic in r²SCAN+D4, unlike the real metal; the moments lower it by about 10 meV per atom)."]}}, {"method": "r²SCAN+rVV10", "program": "our DFT code", "values": {"formation energy": -0.882, "cohesive energy": 5.3}, "minus_measured": {"formation energy": -0.063, "cohesive energy": 0.45}, "volume_above_measured_percent": 0.6, "magnetic_order": "none", "vCPU_hours": 0.069, "longest_run": "Our DFT code, r²SCAN+rVV10 relaxation (4 atoms, 3,456 k-points, 4 steps): 8 s on 16 vCPUs (Intel Xeon)", "notes_on_the_results": {"notes": ["Its formation energy is from hcp Y (space group P6_3/mmc, ferromagnetic in r²SCAN+rVV10, unlike the real metal; the moments lower it by about 40 meV per atom) and fcc Pd (space group Fm-3m, ferromagnetic in r²SCAN+rVV10, unlike the real metal; the moments lower it by about 10 meV per atom)."]}}, {"method": "SCAN", "program": "VASP 6.6.1", "notes": ["Its formation energy is from hcp Y (space group P6_3/mmc, ferromagnetic in SCAN, unlike the real metal) and fcc Pd (space group Fm-3m, ferromagnetic in SCAN, unlike the real metal)."], "values": {"formation energy": -0.896}, "minus_measured": {"formation energy": -0.077}, "volume_above_measured_percent": 0.9, "magnetic_order": "none"}], "hybrid functionals": [{"method": "B3LYP", "program": "our DFT code", "values": {"formation energy": -1.087}, "minus_measured": {"formation energy": -0.268}, "volume_above_measured_percent": 7.5, "magnetic_order": "none", "vCPU_hours": 2.9, "longest_run": "Our DFT code, B3LYP single point (4 atoms, 500 k-points, spin-polarised): 5.9 min on 16 vCPUs (Intel Xeon)", "notes_on_the_results": {"notes": ["Its formation energy is from hcp Y (space group P6_3/mmc, antiferromagnetic in the lowest state that our search found in B3LYP, unlike the real metal) and fcc Pd (space group Fm-3m, ferromagnetic in the lowest state that our search found in B3LYP, unlike the real metal)."]}}, {"method": "HSE06", "program": "our DFT code", "notes": ["Its formation energy is from hcp Y (space group P6_3/mmc, ferromagnetic in the lowest state that our search found in HSE06, unlike the real metal; the moments lower it by about 50 meV per atom) and fcc Pd (space group Fm-3m, ferromagnetic in the lowest state that our search found in HSE06, unlike the real metal; the moments lower it by about 50 meV per atom)."], "values": {"formation energy": -1.021}, "minus_measured": {"formation energy": -0.202}, "volume_above_measured_percent": 2.1, "magnetic_order": "none", "vCPU_hours": 1.2, "longest_run": "Our DFT code, HSE06 relaxation (4 atoms, 500 k-points, 4 steps): 2.0 min on 16 vCPUs (Intel Xeon)"}, {"method": "HSE06", "program": "VASP 6.6.1", "notes": ["Its formation energy is from hcp Y (space group P6_3/mmc, ferromagnetic in the lowest state that our search found in HSE06, unlike the real metal; the moments lower it by about 50 meV per atom) and fcc Pd (space group Fm-3m, ferromagnetic in the lowest state that our search found in HSE06, unlike the real metal; the moments lower it by about 50 meV per atom)."], "values": {"formation energy": -1.017}, "minus_measured": {"formation energy": -0.198}, "volume_above_measured_percent": 2.4, "magnetic_order": "ferromagnetic, too faint to trust"}, {"method": "HSE06+D3", "program": "our DFT code", "values": {"formation energy": -1.07}, "minus_measured": {"formation energy": -0.251}, "volume_above_measured_percent": -3.6, "magnetic_order": "none", "vCPU_hours": 0.93, "longest_run": "Our DFT code, HSE06+D3 relaxation (4 atoms, 500 k-points, 5 steps): 90 s on 16 vCPUs (Intel Xeon)", "notes_on_the_results": {"notes": ["Its formation energy is from hcp Y (space group P6_3/mmc, antiferromagnetic in the lowest state that our search found in HSE06+D3, unlike the real metal) and fcc Pd (space group Fm-3m, ferromagnetic in the lowest state that our search found in HSE06+D3, unlike the real metal; the moments lower it by about 50 meV per atom)."]}}, {"method": "HSEsol", "program": "our DFT code", "values": {"formation energy": -1.037}, "minus_measured": {"formation energy": -0.218}, "volume_above_measured_percent": -1.3, "magnetic_order": "none", "vCPU_hours": 1.1, "longest_run": "Our DFT code, HSEsol relaxation (4 atoms, 500 k-points, 5 steps): 93 s on 16 vCPUs (Intel Xeon)", "notes_on_the_results": {"notes": ["Its formation energy is from hcp Y (space group P6_3/mmc, ferromagnetic in the lowest state that our search found in HSEsol, unlike the real metal) and fcc Pd (space group Fm-3m, ferromagnetic in the lowest state that our search found in HSEsol, unlike the real metal)."]}}, {"method": "PBE0", "program": "our DFT code", "values": {"formation energy": -1.049}, "minus_measured": {"formation energy": -0.23}, "volume_above_measured_percent": 2.2, "magnetic_order": "none", "vCPU_hours": 2.1, "longest_run": "Our DFT code, PBE0 single point (4 atoms, 500 k-points, spin-polarised): 2.7 min on 16 vCPUs (Intel Xeon)", "notes_on_the_results": {"notes": ["Its formation energy is from hcp Y (space group P6_3/mmc, ferromagnetic in the lowest state that our search found in PBE0, unlike the real metal) and fcc Pd (space group Fm-3m, ferromagnetic in the lowest state that our search found in PBE0, unlike the real metal)."]}}, {"method": "r²SCAN0", "program": "our DFT code", "values": {"formation energy": -1.056}, "minus_measured": {"formation energy": -0.237}, "volume_above_measured_percent": 0.9, "magnetic_order": "none", "vCPU_hours": 0.86, "longest_run": "Our DFT code, r²SCAN0 single point (4 atoms, 500 k-points, spin-polarised): 61 s on 16 vCPUs (Intel Xeon)", "notes_on_the_results": {"notes": ["Its formation energy is from hcp Y (space group P6_3/mmc, antiferromagnetic in the lowest state that our search found in r²SCAN0, unlike the real metal) and fcc Pd (space group Fm-3m, ferromagnetic in the lowest state that our search found in r²SCAN0, unlike the real metal)."]}}, {"method": "r²SCANh", "program": "our DFT code", "values": {"formation energy": -0.955}, "minus_measured": {"formation energy": -0.136}, "volume_above_measured_percent": 1.5, "magnetic_order": "none", "vCPU_hours": 1.3, "longest_run": "Our DFT code, r²SCANh relaxation (4 atoms, 500 k-points, 4 steps): 2.4 min on 16 vCPUs (Intel Xeon)", "notes_on_the_results": {"notes": ["Its formation energy is from hcp Y (space group P6_3/mmc, ferromagnetic in the lowest state that our search found in r²SCANh, unlike the real metal; the moments lower it by about 75 meV per atom) and fcc Pd (space group Fm-3m, ferromagnetic in the lowest state that our search found in r²SCANh, unlike the real metal)."]}}], "the RPA": [{"method": "RPA", "program": "VASP 6.6.1", "structure_from": "r²SCAN", "uncertainty_of_the_calculation": {"formation energy": 0.03, "cohesive energy": 0.11}, "notes": ["The RPA's orbitals, r²SCAN's and not PBEsol's, were chosen here partly because they matched measured energies and volumes slightly better, in tests that may have included this crystal."], "values": {"formation energy": -0.92, "cohesive energy": 4.66}, "minus_measured": {"formation energy": -0.1, "cohesive energy": -0.19}}]}, "without_a_value": [{"methods": ["AM05 in VASP"], "why": "Our set-up doesn't run it."}, {"methods": ["optB88-vdW in VASP"], "why": "Our set-up doesn't run it."}, {"methods": ["vdW-DF-cx in VASP"], "why": "It gave no result. The electrons did not reach self-consistency."}, {"methods": ["r²SCAN-L in VASP"], "why": "Our set-up doesn't run it."}, {"methods": ["OFR2 in VASP"], "why": "Our set-up doesn't run it."}, {"methods": ["AFQMC on cohesion, on r²SCAN in our DFT code"], "why": "Our set-up doesn't run it: This set-up of AFQMC has no energy for a free atom of Pd."}, {"methods": ["diffusion Monte Carlo on cohesion, on r²SCAN in our DFT code"], "why": "Our set-up doesn't run it: As it's set up here, diffusion Monte Carlo takes only an insulator without moments, and this crystal isn't one."}]}